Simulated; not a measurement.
{"formula": "In2O3", "space_group": "Ia-3", "property": "formation and cohesive energy", "units": {"formation energy": "eV per atom", "cohesive energy": "eV per atom"}, "notes": ["A measured enthalpy of formation is usually for about 298 K, and from the elements in their standard states. It includes zero-point motion and the heat that the compound and its elements take up from 0 K, which a calculated formation energy leaves out.", "The measured volume is a single paper's, mostly at room temperature, and other papers' can differ from it by 1 or 2%.", "The starting structure is a measured one from the Crystallography Open Database, with 40 atoms in the primitive cell.", "A method without structure_from relaxed the crystal itself. Its time sums all of its runs on this crystal, with any search of magnetic orders. A method with structure_from starts from that ground state, whose runs its time leaves out, and so does one with relaxed_again_from, which then relaxes the crystal by its own method. Runs on elements and free atoms, which many crystals share, are mostly left out too. Machines differ, so like runs' times can differ severalfold. K-points are counted before symmetry."], "notes_on_several_methods": [{"methods": ["PBE+D3", "revPBE+D3", "rVV10", "r²SCAN+D3", "r²SCAN+D4", "HSE06+D3"], "note": "Its formation energy is from fcc In (space group Fm-3m, not its usual form) and O₂ molecules."}], "measured": [{"quantity": "enthalpy of formation", "value": -1.919, "conditions": "at room temperature, taken here to be of the form with space group Ia-3", "source": "quoted by Friedrich et al., arXiv:1811.08952, 2018"}, {"quantity": "cohesive energy", "value": 4.47, "conditions": "as an enthalpy, which we made from the first enthalpy of formation above and the elements' measured enthalpies of atomisation at 298 K", "source": "for the elements, McBride et al., NASA Glenn Coefficients for Calculating Thermodynamic Properties of Individual Species, 2002; Cox et al., CODATA Key Values for Thermodynamics, 1989", "remark": "Vibrations, and the free atoms' spin–orbit coupling, usually put such a value below the cohesive energy that is calculated without them, most of all with light or with heavy elements."}], "calculated": {"learned potentials": [{"method": "MACE-MPA-0 (a learned potential that was trained on PBE), at its own relaxed structure and not DFT's", "program": "UPET 0.3.1; MACE 0.3.16; ASE 3.30", "values": {"formation energy": -1.534}, "minus_measured": {"formation energy": 0.385}, "vCPU_hours": 0.29, "longest_run": "The learned potentials MACE-MPA-0, PET-MAD, PET-OMat and PET-OMATPES, relaxation in each (8 atoms): 48 s on 4 vCPUs (AMD EPYC)", "time_is_shared_with": ["PET-MAD", "PET-OMATPES", "PET-OMat"]}, {"method": "PET-MAD (a learned potential that was trained on r²SCAN), at its own relaxed structure and not DFT's", "program": "UPET 0.3.1; MACE 0.3.16; ASE 3.30", "values": {"formation energy": -1.855}, "minus_measured": {"formation energy": 0.064}, "vCPU_hours": 0.29, "longest_run": "The learned potentials MACE-MPA-0, PET-MAD, PET-OMat and PET-OMATPES, relaxation in each (8 atoms): 48 s on 4 vCPUs (AMD EPYC)", "time_is_shared_with": ["PET-OMATPES", "PET-OMat", "MACE-MPA-0"]}, {"method": "PET-OMat (a learned potential that was trained on PBE), at its own relaxed structure and not DFT's", "program": "UPET 0.3.1; MACE 0.3.16; ASE 3.30", "values": {"formation energy": -1.583}, "minus_measured": {"formation energy": 0.336}, "vCPU_hours": 0.29, "longest_run": "The learned potentials MACE-MPA-0, PET-MAD, PET-OMat and PET-OMATPES, relaxation in each (8 atoms): 48 s on 4 vCPUs (AMD EPYC)", "time_is_shared_with": ["PET-MAD", "PET-OMATPES", "MACE-MPA-0"]}, {"method": "PET-OMATPES (a learned potential that was trained on r²SCAN), at its own relaxed structure and not DFT's", "program": "UPET 0.3.1; MACE 0.3.16; ASE 3.30", "values": {"formation energy": -1.827}, "minus_measured": {"formation energy": 0.092}, "vCPU_hours": 0.29, "longest_run": "The learned potentials MACE-MPA-0, PET-MAD, PET-OMat and PET-OMATPES, relaxation in each (8 atoms): 48 s on 4 vCPUs (AMD EPYC)", "time_is_shared_with": ["PET-MAD", "PET-OMat", "MACE-MPA-0"]}], "the local density approximation": [{"method": "LDA", "program": "our DFT code", "notes": ["Its PAW files were made for PBE, and in tests two programs' LDA formation energies typically differed by 0.01 eV per atom, and by 0.02 in oxides."], "values": {"formation energy": -1.882}, "minus_measured": {"formation energy": 0.037}, "volume_above_measured_percent": -1.7, "vCPU_hours": 0.33, "longest_run": "Our DFT code, LDA relaxation (40 atoms, 3×3×3 k-mesh, 5 steps): 41 s on 16 vCPUs (AMD EPYC)"}], "GGAs": [{"method": "BLYP", "program": "our DFT code", "values": {"formation energy": -1.561}, "minus_measured": {"formation energy": 0.358}, "volume_above_measured_percent": 8.6, "vCPU_hours": 0.32, "longest_run": "Our DFT code, BLYP relaxation (40 atoms, 3×3×3 k-mesh, 6 steps): 26 s on 16 vCPUs (AMD EPYC)"}, {"method": "PBE", "program": "VASP 6.6.1", "values": {"formation energy": -1.561}, "minus_measured": {"formation energy": 0.358}, "volume_above_measured_percent": 5.1}, {"method": "PBE", "program": "our DFT code", "values": {"formation energy": -1.556}, "minus_measured": {"formation energy": 0.363}, "volume_above_measured_percent": 5.2, "vCPU_hours": 0.35, "longest_run": "Our DFT code, PBE single point (40 atoms, 3×3×3 k-mesh, spin-polarised): 56 s on 4 vCPUs (AMD EPYC)"}, {"method": "PBEsol", "program": "our DFT code", "values": {"formation energy": -1.65}, "minus_measured": {"formation energy": 0.269}, "volume_above_measured_percent": 1.3, "vCPU_hours": 0.16, "longest_run": "Our DFT code, PBEsol single point (40 atoms, 3×3×3 k-mesh, spin-polarised): 17 s on 4 vCPUs (AMD EPYC)"}, {"method": "PBEsol", "program": "VASP 6.6.1", "values": {"formation energy": -1.66}, "minus_measured": {"formation energy": 0.259}, "volume_above_measured_percent": 1.3}, {"method": "revPBE", "program": "our DFT code", "values": {"formation energy": -1.413}, "minus_measured": {"formation energy": 0.506}, "volume_above_measured_percent": 7.2, "vCPU_hours": 0.44, "longest_run": "Our DFT code, revPBE relaxation (40 atoms, 32 k-points, 2 steps): 26 s on 16 vCPUs (AMD EPYC)"}, {"method": "RPBE", "program": "our DFT code", "values": {"formation energy": -1.403}, "minus_measured": {"formation energy": 0.516}, "volume_above_measured_percent": 8.0, "vCPU_hours": 0.4, "longest_run": "Our DFT code, RPBE single point (40 atoms, 3×3×3 k-mesh, spin-polarised): 26 s on 4 vCPUs (AMD EPYC)"}], "GGAs with dispersion forces": [{"method": "BEEF-vdW", "program": "VASP 6.6.1", "values": {"formation energy": -1.578}, "minus_measured": {"formation energy": 0.341}, "volume_above_measured_percent": 6.2}, {"method": "optB86b-vdW", "program": "VASP 6.6.1", "values": {"formation energy": -1.726}, "minus_measured": {"formation energy": 0.193}, "volume_above_measured_percent": 2.8}, {"method": "optB88-vdW", "program": "VASP 6.6.1", "values": {"formation energy": -1.768}, "minus_measured": {"formation energy": 0.151}, "volume_above_measured_percent": 3.9}, {"method": "PBE+D3", "program": "our DFT code", "values": {"formation energy": -1.632}, "minus_measured": {"formation energy": 0.287}, "volume_above_measured_percent": 3.3, "vCPU_hours": 0.26, "longest_run": "Our DFT code, PBE+D3 single point (40 atoms, 3×3×3 k-mesh, spin-polarised): 57 s on 4 vCPUs (AMD EPYC)"}, {"method": "rev-vdW-DF2", "program": "VASP 6.6.1", "values": {"formation energy": -1.708}, "minus_measured": {"formation energy": 0.211}, "volume_above_measured_percent": 3.2}, {"method": "revPBE+D3", "program": "our DFT code", "values": {"formation energy": -1.562}, "minus_measured": {"formation energy": 0.357}, "volume_above_measured_percent": 3.5, "vCPU_hours": 0.2, "longest_run": "Our DFT code, revPBE+D3 single point (40 atoms, 3×3×3 k-mesh, spin-polarised): 25 s on 4 vCPUs (AMD EPYC)"}, {"method": "rVV10", "program": "VASP 6.6.1", "values": {"formation energy": -1.726}, "minus_measured": {"formation energy": 0.193}, "volume_above_measured_percent": 6.2}, {"method": "vdW-DF-cx", "program": "VASP 6.6.1", "values": {"formation energy": -1.683}, "minus_measured": {"formation energy": 0.236}, "volume_above_measured_percent": 1.9}, {"method": "vdW-DF2", "program": "VASP 6.6.1", "values": {"formation energy": -1.718}, "minus_measured": {"formation energy": 0.201}, "volume_above_measured_percent": 10.7}, {"method": "vdW-DF3-opt2", "program": "VASP 6.6.1", "values": {"formation energy": -1.741}, "minus_measured": {"formation energy": 0.178}, "volume_above_measured_percent": 2.7}, {"method": "BEEF-vdW, with its ensemble's spread", "program": "VASP 6.6.1", "relaxed_again_from": "r²SCAN", "uncertainty_of_the_calculation": {"formation energy": 0.21}, "values": {"formation energy": -1.578}, "minus_measured": {"formation energy": 0.341}}], "meta-GGAs": [{"method": "LAK", "program": "VASP 6.6.1", "values": {"formation energy": -1.974}, "minus_measured": {"formation energy": -0.055}, "volume_above_measured_percent": 4.0}, {"method": "MS2", "program": "VASP 6.6.1", "values": {"formation energy": -1.67}, "minus_measured": {"formation energy": 0.249}, "volume_above_measured_percent": 1.5}, {"method": "revTPSS", "program": "VASP 6.6.1", "notes": ["In our tests this functional took one or more elements, which it isn't run on, to energies that seem too low by over 0.1 eV per atom. A compound could do the same."], "values": {"formation energy": -1.632}, "minus_measured": {"formation energy": 0.287}, "volume_above_measured_percent": 2.5}, {"method": "r²SCAN", "program": "our DFT code", "values": {"formation energy": -1.851, "cohesive energy": 4.51}, "minus_measured": {"formation energy": 0.068, "cohesive energy": 0.04}, "volume_above_measured_percent": 1.2, "vCPU_hours": 0.081, "H100_GPU_hours": 0.0031, "longest_run": "Our DFT code, r²SCAN single point (40 atoms, 3×3×3 k-mesh, spin-polarised): 43 s on 4 vCPUs (Intel Xeon 6975P-C)"}, {"method": "r²SCAN", "program": "VASP 6.6.1", "values": {"formation energy": -1.854, "cohesive energy": 4.5}, "minus_measured": {"formation energy": 0.065, "cohesive energy": 0.03}, "volume_above_measured_percent": 1.2}, {"method": "r²SCAN", "program": "ABINIT 10.8.3", "notes": ["With this program's PAW files, the formation energies of some oxides, nitrides and fluorides lay 0.04 to 0.07 eV per atom from another program's in tests."], "values": {"formation energy": -1.844}, "minus_measured": {"formation energy": 0.075}, "volume_above_measured_percent": 1.1}, {"method": "r²SCAN+D3", "program": "our DFT code", "values": {"formation energy": -1.889}, "minus_measured": {"formation energy": 0.03}, "volume_above_measured_percent": 0.4, "vCPU_hours": 0.35, "longest_run": "Our DFT code, r²SCAN+D3 single point (40 atoms, 3×3×3 k-mesh, spin-polarised): 42 s on 4 vCPUs (AMD EPYC)"}, {"method": "r²SCAN+D4", "program": "our DFT code", "values": {"formation energy": -1.899}, "minus_measured": {"formation energy": 0.02}, "volume_above_measured_percent": 0.5, "vCPU_hours": 0.22, "longest_run": "Our DFT code, r²SCAN+D4 single point (40 atoms, 3×3×3 k-mesh, spin-polarised): 42 s on 4 vCPUs (AMD EPYC)"}, {"method": "r²SCAN+rVV10", "program": "our DFT code", "values": {"formation energy": -1.909, "cohesive energy": 4.68}, "minus_measured": {"formation energy": 0.01, "cohesive energy": 0.21}, "volume_above_measured_percent": 0.4, "vCPU_hours": 0.3, "H100_GPU_hours": 0.00091, "longest_run": "Our DFT code, r²SCAN+rVV10 single point (40 atoms, 3×3×3 k-mesh, spin-polarised): 87 s on 4 vCPUs (Intel Xeon Platinum 8375C)"}, {"method": "SCAN", "program": "VASP 6.6.1", "values": {"formation energy": -1.837}, "minus_measured": {"formation energy": 0.082}, "volume_above_measured_percent": 0.7}], "hybrid functionals": [{"method": "B3LYP", "program": "our DFT code", "values": {"formation energy": -1.684}, "minus_measured": {"formation energy": 0.235}, "volume_above_measured_percent": 3.7, "vCPU_hours": 1.8, "H100_GPU_hours": 0.0023, "longest_run": "Our DFT code, B3LYP relaxation (40 atoms, 3×3×3 k-mesh, 4 steps): 2.3 min on 32 vCPUs (AMD EPYC)"}, {"method": "HSE06", "program": "our DFT code", "values": {"formation energy": -1.633}, "minus_measured": {"formation energy": 0.286}, "volume_above_measured_percent": 0.6, "vCPU_hours": 2.7, "H100_GPU_hours": 0.0023, "longest_run": "Our DFT code, HSE06 relaxation (40 atoms, 3×3×3 k-mesh, 4 steps): 3.2 min on 32 vCPUs (AMD EPYC)"}, {"method": "HSE06", "program": "VASP 6.6.1", "values": {"formation energy": -1.654}, "minus_measured": {"formation energy": 0.265}, "volume_above_measured_percent": 0.2}, {"method": "HSE06+D3", "program": "our DFT code", "values": {"formation energy": -1.706}, "minus_measured": {"formation energy": 0.213}, "volume_above_measured_percent": -1.4, "vCPU_hours": 3.3, "H100_GPU_hours": 0.00091, "longest_run": "Our DFT code, HSE06+D3 relaxation (40 atoms, 3×3×3 k-mesh, 4 steps): 4.1 min on 32 vCPUs (AMD EPYC)"}, {"method": "HSEsol", "program": "our DFT code", "values": {"formation energy": -1.715}, "minus_measured": {"formation energy": 0.204}, "volume_above_measured_percent": -1.7, "vCPU_hours": 2.7, "H100_GPU_hours": 0.0023, "longest_run": "Our DFT code, HSEsol relaxation (40 atoms, 3×3×3 k-mesh, 4 steps): 4.3 min on 32 vCPUs (AMD EPYC)"}, {"method": "PBE0", "program": "our DFT code", "values": {"formation energy": -1.657}, "minus_measured": {"formation energy": 0.262}, "volume_above_measured_percent": 0.6, "vCPU_hours": 2.5, "H100_GPU_hours": 0.0023, "longest_run": "Our DFT code, PBE0 relaxation (40 atoms, 3×3×3 k-mesh, 4 steps): 3.2 min on 32 vCPUs (AMD EPYC)"}, {"method": "r²SCAN0", "program": "our DFT code", "values": {"formation energy": -1.859}, "minus_measured": {"formation energy": 0.06}, "volume_above_measured_percent": -1.2, "vCPU_hours": 2.1, "H100_GPU_hours": 0.0023, "longest_run": "Our DFT code, r²SCAN0 relaxation (40 atoms, 3×3×3 k-mesh, 4 steps): 3.2 min on 32 vCPUs (AMD EPYC)"}, {"method": "r²SCANh", "program": "our DFT code", "values": {"formation energy": -1.853}, "minus_measured": {"formation energy": 0.066}, "volume_above_measured_percent": 0.2, "vCPU_hours": 1.8, "H100_GPU_hours": 0.0023, "longest_run": "Our DFT code, r²SCANh relaxation (40 atoms, 3×3×3 k-mesh, 4 steps): 2.0 min on 32 vCPUs (AMD EPYC)"}], "quantum Monte Carlo and coupled clusters": [{"method": "diffusion Monte Carlo", "program": "QMCPACK 4.4.0; Quantum ESPRESSO 7.5", "structure_from": "r²SCAN", "uncertainty_of_the_calculation": {"cohesive energy": 0.08}, "notes": ["In our tests, compounds of Ga, Ge, In, Sn, Pb and Bi, whose pseudopotentials have the outer d shell in the core, were bound from 0.5 eV too strongly to 1.2 too weakly for each such atom, so the cohesive energy of In₂O₃ may be off by up to 0.48 eV per atom, beyond its error.", "Spin–orbit coupling, which is left out, lowers the free atoms by about 0.08 eV per atom, by measured or calculated levels, so the cohesive energy of In₂O₃ is too high by up to about that much, here and in a functional alike."], "values": {"cohesive energy": 4.55}, "minus_measured": {"cohesive energy": 0.08}}]}, "without_a_value": [{"methods": ["AM05 in VASP"], "why": "It ran, and gave no value of this that we count. Its report says: Elemental O couldn't be calculated in AM05, so there is no formation energy."}, {"methods": ["r²SCAN-L in VASP"], "why": "Our set-up doesn't run it."}, {"methods": ["OFR2 in VASP"], "why": "Our set-up doesn't run it."}, {"methods": ["AFQMC on cohesion, on r²SCAN in our DFT code"], "why": "Our set-up doesn't run it: Its cell has over 96 electrons to be walked, which is too many for the memory that a run is given here, in the larger basis that a cohesive energy needs."}, {"methods": ["the RPA on formation and cohesion, on r²SCAN in our DFT code"], "why": "Our set-up doesn't run it: For the cell of this crystal, with 40 atoms in 524 Å³, one of the RPA's runs could outlast the 20 hours on 32 vCPUs that a run is given here. The time also goes by a cell's electrons and its symmetry."}]}